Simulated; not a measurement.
{"formula": "Ni2VGa", "space_group": "Fm-3m", "property": "cell", "units": {"volume": "Å³ per atom", "a": "Å"}, "notes": ["The measured volume is a single paper's, mostly at room temperature, and other papers' can differ from it by 1 or 2%.", "A calculated cell leaves out zero-point and thermal expansion, unless its method names them.", "The starting structure is a measured one from the Crystallography Open Database, with 4 atoms in the primitive cell.", "Each ground state has the lowest of a few collinear magnetic orders, which needn't be the real crystal's.", "A method without structure_from relaxed the crystal itself. Its time sums all of its runs on this crystal, with any search of magnetic orders. A method with structure_from starts from that ground state, whose runs its time leaves out, and so does one with relaxed_again_from, which then relaxes the crystal by its own method. Runs on elements and free atoms, which many crystals share, are mostly left out too. Machines differ, so like runs' times can differ severalfold. K-points are counted before symmetry."], "measured": [{"quantity": "volume", "value": 12.23, "conditions": "at an unlisted temperature", "source": "Dopovidi Akademii Nauk Ukrains'koi RSR, page 1329, 1962; COD 1522462"}, {"quantity": "a", "value": 5.806, "conditions": "at an unlisted temperature", "source": "Dopovidi Akademii Nauk Ukrains'koi RSR, page 1329, 1962; COD 1522462"}], "calculated": {"learned potentials": [{"method": "MACE-MPA-0 (a learned potential that was trained on PBE), at its own relaxed structure and not DFT's", "program": "UPET 0.3.1; MACE 0.3.16; ASE 3.30", "calculation": "a look by learned potentials", "values": {"volume": 12.23}, "minus_measured": {"volume": 0.0}, "vCPU_hours": 0.73, "longest_run": "The learned potentials MACE-MPA-0, PET-MAD, PET-OMat and PET-OMATPES, relaxation in each (22 atoms): 52 s on 4 vCPUs (AMD EPYC)", "time_is_shared_with": ["PET-OMATPES", "PET-OMat"]}, {"method": "PET-OMat (a learned potential that was trained on PBE), at its own relaxed structure and not DFT's", "program": "UPET 0.3.1; MACE 0.3.16; ASE 3.30", "calculation": "a look by learned potentials", "values": {"volume": 12.14}, "minus_measured": {"volume": -0.09}, "vCPU_hours": 0.73, "longest_run": "The learned potentials MACE-MPA-0, PET-MAD, PET-OMat and PET-OMATPES, relaxation in each (22 atoms): 52 s on 4 vCPUs (AMD EPYC)", "time_is_shared_with": ["PET-OMATPES", "MACE-MPA-0"]}, {"method": "PET-OMATPES (a learned potential that was trained on r²SCAN), at its own relaxed structure and not DFT's", "program": "UPET 0.3.1; MACE 0.3.16; ASE 3.30", "calculation": "a look by learned potentials", "values": {"volume": 11.85}, "minus_measured": {"volume": -0.38}, "vCPU_hours": 0.73, "longest_run": "The learned potentials MACE-MPA-0, PET-MAD, PET-OMat and PET-OMATPES, relaxation in each (22 atoms): 52 s on 4 vCPUs (AMD EPYC)", "time_is_shared_with": ["PET-OMat", "MACE-MPA-0"]}], "the local density approximation": [{"method": "LDA", "program": "our DFT code", "values": {"volume": 11.35, "a": 5.663}, "minus_measured": {"volume": -0.88, "a": -0.143}, "volume_above_measured_percent": -7.2, "magnetic_order": "none", "vCPU_hours": 0.16, "longest_run": "Our DFT code, LDA single point (8 atoms, 512 k-points, spin-polarised, light settings): 16 s on 4 vCPUs (Intel Xeon)"}], "GGAs": [{"method": "AM05", "program": "VASP 6.6.1", "values": {"volume": 11.7, "a": 5.72}, "minus_measured": {"volume": -0.53, "a": -0.086}, "volume_above_measured_percent": -4.4, "magnetic_order": "none"}, {"method": "BLYP", "program": "our DFT code", "values": {"volume": 12.76, "a": 5.888}, "minus_measured": {"volume": 0.53, "a": 0.082}, "volume_above_measured_percent": 4.3, "magnetic_order": "none", "vCPU_hours": 0.16, "longest_run": "Our DFT code, BLYP single point (8 atoms, 432 k-points, spin-polarised, light settings): 17 s on 4 vCPUs (Intel Xeon)"}, {"method": "PBE", "program": "VASP 6.6.1", "values": {"volume": 12.24, "a": 5.807}, "minus_measured": {"volume": 0.01, "a": 0.001}, "volume_above_measured_percent": 0.0, "magnetic_order": "none"}, {"method": "PBE", "program": "our DFT code", "values": {"volume": 12.22, "a": 5.804}, "minus_measured": {"volume": -0.01, "a": -0.002}, "volume_above_measured_percent": -0.1, "magnetic_order": "none", "vCPU_hours": 0.13, "longest_run": "Our DFT code, PBE single point (8 atoms, 432 k-points, spin-polarised, light settings): 12 s on 4 vCPUs (Intel Xeon)"}, {"method": "PBEsol", "program": "our DFT code", "values": {"volume": 11.71, "a": 5.723}, "minus_measured": {"volume": -0.52, "a": -0.083}, "volume_above_measured_percent": -4.2, "magnetic_order": "none", "vCPU_hours": 0.17, "longest_run": "Our DFT code, PBEsol single point (8 atoms, 432 k-points, spin-polarised, light settings): 15 s on 4 vCPUs (Intel Xeon)"}, {"method": "PBEsol", "program": "VASP 6.6.1", "values": {"volume": 11.74, "a": 5.727}, "minus_measured": {"volume": -0.49, "a": -0.079}, "volume_above_measured_percent": -4.0, "magnetic_order": "none"}, {"method": "revPBE", "program": "our DFT code", "values": {"volume": 12.44, "a": 5.839}, "minus_measured": {"volume": 0.21, "a": 0.033}, "volume_above_measured_percent": 1.7, "magnetic_order": "none", "vCPU_hours": 0.18, "longest_run": "Our DFT code, revPBE single point (8 atoms, 432 k-points, spin-polarised, light settings): 20 s on 4 vCPUs (Intel Xeon)"}, {"method": "RPBE", "program": "our DFT code", "values": {"volume": 12.53, "a": 5.853}, "minus_measured": {"volume": 0.3, "a": 0.047}, "volume_above_measured_percent": 2.5, "magnetic_order": "none", "vCPU_hours": 0.18, "longest_run": "Our DFT code, RPBE single point (8 atoms, 432 k-points, spin-polarised, light settings): 18 s on 4 vCPUs (Intel Xeon)"}], "GGAs with dispersion forces": [{"method": "BEEF-vdW", "program": "VASP 6.6.1", "values": {"volume": 12.39, "a": 5.83}, "minus_measured": {"volume": 0.16, "a": 0.024}, "volume_above_measured_percent": 1.3, "magnetic_order": "none"}, {"method": "optB86b-vdW", "program": "VASP 6.6.1", "values": {"volume": 11.95, "a": 5.762}, "minus_measured": {"volume": -0.28, "a": -0.044}, "volume_above_measured_percent": -2.3, "magnetic_order": "none"}, {"method": "optB88-vdW", "program": "VASP 6.6.1", "values": {"volume": 12.16, "a": 5.794}, "minus_measured": {"volume": -0.07, "a": -0.012}, "volume_above_measured_percent": -0.6, "magnetic_order": "none"}, {"method": "PBE+D3", "program": "our DFT code", "values": {"volume": 11.78, "a": 5.733}, "minus_measured": {"volume": -0.45, "a": -0.073}, "volume_above_measured_percent": -3.7, "magnetic_order": "none", "vCPU_hours": 0.16, "longest_run": "Our DFT code, PBE+D3 single point (8 atoms, 432 k-points, spin-polarised, light settings): 17 s on 4 vCPUs (Intel Xeon)"}, {"method": "rev-vdW-DF2", "program": "VASP 6.6.1", "values": {"volume": 12.0, "a": 5.768}, "minus_measured": {"volume": -0.23, "a": -0.038}, "volume_above_measured_percent": -1.9, "magnetic_order": "none"}, {"method": "revPBE+D3", "program": "our DFT code", "values": {"volume": 11.59, "a": 5.702}, "minus_measured": {"volume": -0.64, "a": -0.104}, "volume_above_measured_percent": -5.3, "magnetic_order": "none", "vCPU_hours": 0.16, "longest_run": "Our DFT code, revPBE+D3 single point (8 atoms, 432 k-points, spin-polarised, light settings): 15 s on 4 vCPUs (Intel Xeon)"}, {"method": "rVV10", "program": "VASP 6.6.1", "values": {"volume": 12.38, "a": 5.83}, "minus_measured": {"volume": 0.15, "a": 0.024}, "volume_above_measured_percent": 1.2, "magnetic_order": "none"}, {"method": "vdW-DF-cx", "program": "VASP 6.6.1", "values": {"volume": 11.8, "a": 5.737}, "minus_measured": {"volume": -0.43, "a": -0.069}, "volume_above_measured_percent": -3.5, "magnetic_order": "none"}, {"method": "vdW-DF2", "program": "VASP 6.6.1", "values": {"volume": 13.09, "a": 5.939}, "minus_measured": {"volume": 0.86, "a": 0.133}, "volume_above_measured_percent": 7.0, "magnetic_order": "none"}, {"method": "vdW-DF3-opt2", "program": "VASP 6.6.1", "values": {"volume": 11.95, "a": 5.762}, "minus_measured": {"volume": -0.28, "a": -0.044}, "volume_above_measured_percent": -2.3, "magnetic_order": "none"}], "meta-GGAs": [{"method": "LAK", "program": "VASP 6.6.1", "values": {"volume": 12.34, "a": 5.824}, "minus_measured": {"volume": 0.11, "a": 0.018}, "volume_above_measured_percent": 0.9, "magnetic_order": "none"}, {"method": "MS2", "program": "VASP 6.6.1", "values": {"volume": 11.77, "a": 5.731}, "minus_measured": {"volume": -0.46, "a": -0.075}, "volume_above_measured_percent": -3.8, "magnetic_order": "none"}, {"method": "OFR2", "program": "VASP 6.6.1", "values": {"volume": 11.73, "a": 5.725}, "minus_measured": {"volume": -0.5, "a": -0.081}, "volume_above_measured_percent": -4.1, "magnetic_order": "none"}, {"method": "revTPSS", "program": "VASP 6.6.1", "values": {"volume": 11.71, "a": 5.723}, "minus_measured": {"volume": -0.52, "a": -0.083}, "volume_above_measured_percent": -4.2, "magnetic_order": "none"}, {"method": "r²SCAN", "program": "our DFT code", "values": {"volume": 11.83, "a": 5.741}, "minus_measured": {"volume": -0.4, "a": -0.065}, "volume_above_measured_percent": -3.3, "magnetic_order": "none", "vCPU_hours": 0.38, "longest_run": "Our DFT code, r²SCAN single point (8 atoms, 432 k-points, spin-polarised, light settings): 27 s on 4 vCPUs (Intel Xeon)"}, {"method": "r²SCAN", "program": "VASP 6.6.1", "values": {"volume": 11.82, "a": 5.74}, "minus_measured": {"volume": -0.41, "a": -0.066}, "volume_above_measured_percent": -3.4, "magnetic_order": "none"}, {"method": "r²SCAN", "program": "ABINIT 10.8.3", "values": {"volume": 11.89, "a": 5.752}, "minus_measured": {"volume": -0.34, "a": -0.054}, "volume_above_measured_percent": -2.8, "magnetic_order": "none"}, {"method": "r²SCAN+D3", "program": "our DFT code", "values": {"volume": 11.64, "a": 5.71}, "minus_measured": {"volume": -0.59, "a": -0.096}, "volume_above_measured_percent": -4.9, "magnetic_order": "none", "vCPU_hours": 0.22, "longest_run": "Our DFT code, r²SCAN+D3 single point (8 atoms, 432 k-points, spin-polarised, light settings): 26 s on 4 vCPUs (Intel Xeon)"}, {"method": "r²SCAN+D4", "program": "our DFT code", "values": {"volume": 11.72, "a": 5.724}, "minus_measured": {"volume": -0.51, "a": -0.082}, "volume_above_measured_percent": -4.2, "magnetic_order": "none", "vCPU_hours": 0.36, "longest_run": "Our DFT code, r²SCAN+D4 single point (8 atoms, 432 k-points, spin-polarised, light settings): 27 s on 4 vCPUs (Intel Xeon)"}, {"method": "r²SCAN+rVV10", "program": "our DFT code", "values": {"volume": 11.72, "a": 5.724}, "minus_measured": {"volume": -0.51, "a": -0.082}, "volume_above_measured_percent": -4.2, "magnetic_order": "none", "vCPU_hours": 0.28, "longest_run": "Our DFT code, r²SCAN+rVV10 single point (8 atoms, 432 k-points, spin-polarised, light settings): 29 s on 4 vCPUs (Intel Xeon)"}, {"method": "r²SCAN-L", "program": "VASP 6.6.1", "values": {"volume": 12.01, "a": 5.77}, "minus_measured": {"volume": -0.22, "a": -0.036}, "volume_above_measured_percent": -1.8, "magnetic_order": "none"}], "hybrid functionals": [{"method": "B3LYP", "program": "our DFT code", "values": {"volume": 12.29, "a": 5.815}, "minus_measured": {"volume": 0.06, "a": 0.009}, "volume_above_measured_percent": 0.5, "magnetic_order": "ferromagnetic", "vCPU_hours": 3.4, "longest_run": "Our DFT code, B3LYP relaxation (4 atoms, 8×8×8 k-mesh, spin-polarised, 5 steps): 5.6 min on 16 vCPUs (Intel Xeon)"}, {"method": "HSE06", "program": "our DFT code", "values": {"volume": 12.38, "a": 5.83}, "minus_measured": {"volume": 0.15, "a": 0.024}, "volume_above_measured_percent": 1.2, "magnetic_order": "ferromagnetic", "vCPU_hours": 3.3, "longest_run": "Our DFT code, HSE06 relaxation (4 atoms, 8×8×8 k-mesh, spin-polarised, 5 steps): 5.9 min on 16 vCPUs (AMD EPYC)"}, {"method": "HSE06+D3", "program": "our DFT code", "values": {"volume": 11.78, "a": 5.733}, "minus_measured": {"volume": -0.45, "a": -0.073}, "volume_above_measured_percent": -3.7, "magnetic_order": "ferromagnetic", "vCPU_hours": 4.0, "longest_run": "Our DFT code, HSE06+D3 relaxation (4 atoms, 8×8×8 k-mesh, spin-polarised, 4 steps): 4.7 min on 16 vCPUs (AMD EPYC)"}, {"method": "HSEsol", "program": "our DFT code", "values": {"volume": 11.6, "a": 5.704}, "minus_measured": {"volume": -0.63, "a": -0.102}, "volume_above_measured_percent": -5.2, "magnetic_order": "ferromagnetic", "vCPU_hours": 4.0, "longest_run": "Our DFT code, HSEsol single point (4 atoms, 8×8×8 k-mesh, spin-polarised): 4.9 min on 16 vCPUs (Intel Xeon)"}, {"method": "PBE0", "program": "our DFT code", "values": {"volume": 11.84, "a": 5.743}, "minus_measured": {"volume": -0.39, "a": -0.063}, "volume_above_measured_percent": -3.2, "magnetic_order": "ferromagnetic", "vCPU_hours": 3.7, "longest_run": "Our DFT code, PBE0 relaxation (4 atoms, 8×8×8 k-mesh, spin-polarised, 3 steps): 4.3 min on 16 vCPUs (AMD EPYC)"}, {"method": "r²SCAN0", "program": "our DFT code", "values": {"volume": 12.58, "a": 5.86}, "minus_measured": {"volume": 0.35, "a": 0.054}, "volume_above_measured_percent": 2.8, "magnetic_order": "ferromagnetic", "vCPU_hours": 4.3, "longest_run": "Our DFT code, r²SCAN0 relaxation (4 atoms, 8×8×8 k-mesh, spin-polarised, 7 steps): 7.8 min on 16 vCPUs (AMD EPYC)"}, {"method": "r²SCANh", "program": "our DFT code", "values": {"volume": 11.83, "a": 5.742}, "minus_measured": {"volume": -0.4, "a": -0.064}, "volume_above_measured_percent": -3.3, "magnetic_order": "ferromagnetic", "vCPU_hours": 2.8, "longest_run": "Our DFT code, r²SCANh relaxation (4 atoms, 8×8×8 k-mesh, spin-polarised, 2 steps): 4.1 min on 16 vCPUs (AMD EPYC)"}]}, "without_a_value": [{"methods": ["PBE+U in our DFT code"], "why": "Our set-up doesn't run it: PBE+U's Hubbard U and elements' energies were fitted to oxides, and don't hold in an alloy."}, {"methods": ["SCAN in VASP"], "why": "Our set-up doesn't run it."}]}